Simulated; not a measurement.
{"formula": "YPtSb", "space_group": "F-43m", "property": "cell", "units": {"volume": "Å³ per atom", "a": "Å"}, "notes": ["The measured volume is a single paper's, mostly at room temperature, and other papers' can differ from it by 1 or 2%.", "A calculated cell leaves out zero-point and thermal expansion, unless its method names them.", "The starting structure is a measured one from the Crystallography Open Database, with 3 atoms in the primitive cell.", "A method without structure_from relaxed the crystal itself. Its time sums all of its runs on this crystal, with any search of magnetic orders. A method with structure_from starts from that ground state, whose runs its time leaves out, and so does one with relaxed_again_from, which then relaxes the crystal by its own method. Runs on elements and free atoms, which many crystals share, are mostly left out too. Machines differ, so like runs' times can differ severalfold. K-points are counted before symmetry."], "measured": [{"quantity": "volume", "value": 23.05, "conditions": "at an unlisted temperature", "source": "Proc. Rare Earth Res. Conf., 11th 2, 642, 1974; COD 1537831"}, {"quantity": "a", "value": 6.516, "conditions": "at an unlisted temperature", "source": "Proc. Rare Earth Res. Conf., 11th 2, 642, 1974; COD 1537831"}], "calculated": {"the local density approximation": [{"method": "LDA", "program": "our DFT code", "values": {"volume": 22.68, "a": 6.48}, "minus_measured": {"volume": -0.37, "a": -0.036}, "volume_above_measured_percent": -1.6, "vCPU_hours": 0.029, "longest_run": "Our DFT code, LDA relaxation (3 atoms, 7×7×7 k-mesh, 4 steps): 7 s on 4 vCPUs (Intel Xeon)"}], "GGAs": [{"method": "BLYP", "program": "our DFT code", "values": {"volume": 25.51, "a": 6.739}, "minus_measured": {"volume": 2.46, "a": 0.223}, "volume_above_measured_percent": 10.6, "vCPU_hours": 0.077, "longest_run": "Our DFT code, BLYP single point with band energies (3 atoms, 8×8×8 k-mesh, bands at 298 k-points): 13 s on 4 vCPUs (Intel Xeon)"}, {"method": "PBE", "program": "VASP 6.6.1", "values": {"volume": 24.18, "a": 6.62}, "minus_measured": {"volume": 1.13, "a": 0.104}, "volume_above_measured_percent": 4.9}, {"method": "PBE", "program": "our DFT code", "values": {"volume": 24.17, "a": 6.62}, "minus_measured": {"volume": 1.12, "a": 0.104}, "volume_above_measured_percent": 4.8, "vCPU_hours": 0.077, "longest_run": "Our DFT code, PBE single point with band energies (3 atoms, 9×9×9 k-mesh, bands at 108 k-points): 12 s on 4 vCPUs (Intel Xeon)"}, {"method": "PBEsol", "program": "our DFT code", "values": {"volume": 23.2, "a": 6.529}, "minus_measured": {"volume": 0.15, "a": 0.013}, "volume_above_measured_percent": 0.6, "vCPU_hours": 0.053, "longest_run": "Our DFT code, PBEsol relaxation (3 atoms, 7×7×7 k-mesh, 4 steps): 7 s on 4 vCPUs (Intel Xeon)"}, {"method": "PBEsol", "program": "VASP 6.6.1", "values": {"volume": 23.18, "a": 6.528}, "minus_measured": {"volume": 0.13, "a": 0.012}, "volume_above_measured_percent": 0.6}, {"method": "revPBE", "program": "our DFT code", "values": {"volume": 24.57, "a": 6.655}, "minus_measured": {"volume": 1.52, "a": 0.139}, "volume_above_measured_percent": 6.6, "vCPU_hours": 0.074, "longest_run": "Our DFT code, revPBE single point with band energies (3 atoms, 9×9×9 k-mesh, bands at 332 k-points): 13 s on 4 vCPUs (Intel Xeon)"}, {"method": "RPBE", "program": "our DFT code", "values": {"volume": 24.72, "a": 6.669}, "minus_measured": {"volume": 1.67, "a": 0.153}, "volume_above_measured_percent": 7.2, "vCPU_hours": 0.086, "longest_run": "Our DFT code, RPBE relaxation (3 atoms, 14×14×14 k-mesh, 2 steps): 16 s on 4 vCPUs (Intel Xeon)"}], "GGAs with dispersion forces": [{"method": "BEEF-vdW", "program": "VASP 6.6.1", "values": {"volume": 24.55, "a": 6.654}, "minus_measured": {"volume": 1.5, "a": 0.138}, "volume_above_measured_percent": 6.5}, {"method": "optB86b-vdW", "program": "VASP 6.6.1", "values": {"volume": 23.69, "a": 6.575}, "minus_measured": {"volume": 0.64, "a": 0.059}, "volume_above_measured_percent": 2.8}, {"method": "PBE+D3", "program": "our DFT code", "values": {"volume": 23.3, "a": 6.539}, "minus_measured": {"volume": 0.25, "a": 0.023}, "volume_above_measured_percent": 1.1, "vCPU_hours": 0.047, "longest_run": "Our DFT code, PBE+D3 single point (3 atoms, 5×5×5 k-mesh, spin-polarised): 6 s on 4 vCPUs (Intel Xeon)"}, {"method": "rev-vdW-DF2", "program": "VASP 6.6.1", "values": {"volume": 23.76, "a": 6.582}, "minus_measured": {"volume": 0.71, "a": 0.066}, "volume_above_measured_percent": 3.1}, {"method": "revPBE+D3", "program": "our DFT code", "values": {"volume": 22.93, "a": 6.505}, "minus_measured": {"volume": -0.12, "a": -0.011}, "volume_above_measured_percent": -0.5, "vCPU_hours": 0.029, "longest_run": "Our DFT code, revPBE+D3 single point (3 atoms, 8×8×8 k-mesh): 7 s on 4 vCPUs (Intel Xeon)"}, {"method": "rVV10", "program": "VASP 6.6.1", "values": {"volume": 24.85, "a": 6.681}, "minus_measured": {"volume": 1.8, "a": 0.165}, "volume_above_measured_percent": 7.8}, {"method": "vdW-DF-cx", "program": "VASP 6.6.1", "values": {"volume": 23.36, "a": 6.545}, "minus_measured": {"volume": 0.31, "a": 0.029}, "volume_above_measured_percent": 1.3}, {"method": "vdW-DF2", "program": "VASP 6.6.1", "values": {"volume": 26.38, "a": 6.816}, "minus_measured": {"volume": 3.33, "a": 0.3}, "volume_above_measured_percent": 14.4}, {"method": "vdW-DF3-opt2", "program": "VASP 6.6.1", "values": {"volume": 23.68, "a": 6.574}, "minus_measured": {"volume": 0.63, "a": 0.058}, "volume_above_measured_percent": 2.7}], "meta-GGAs": [{"method": "LAK", "program": "VASP 6.6.1", "values": {"volume": 24.69, "a": 6.666}, "minus_measured": {"volume": 1.64, "a": 0.15}, "volume_above_measured_percent": 7.1}, {"method": "MS2", "program": "VASP 6.6.1", "values": {"volume": 23.4, "a": 6.548}, "minus_measured": {"volume": 0.35, "a": 0.032}, "volume_above_measured_percent": 1.5}, {"method": "revTPSS", "program": "VASP 6.6.1", "values": {"volume": 23.39, "a": 6.547}, "minus_measured": {"volume": 0.34, "a": 0.031}, "volume_above_measured_percent": 1.4}, {"method": "r²SCAN", "program": "our DFT code", "values": {"volume": 23.79, "a": 6.585}, "minus_measured": {"volume": 0.74, "a": 0.069}, "volume_above_measured_percent": 3.2, "vCPU_hours": 0.026, "longest_run": "Our DFT code, r²SCAN single point (3 atoms, 5×5×5 k-mesh, spin-polarised): 4 s on 4 vCPUs (Intel Xeon)"}, {"method": "r²SCAN", "program": "VASP 6.6.1", "values": {"volume": 23.8, "a": 6.585}, "minus_measured": {"volume": 0.75, "a": 0.069}, "volume_above_measured_percent": 3.2}, {"method": "r²SCAN", "program": "ABINIT 10.8.3", "values": {"volume": 23.79, "a": 6.584}, "minus_measured": {"volume": 0.74, "a": 0.068}, "volume_above_measured_percent": 3.2}, {"method": "r²SCAN+D3", "program": "our DFT code", "values": {"volume": 23.42, "a": 6.551}, "minus_measured": {"volume": 0.37, "a": 0.035}, "volume_above_measured_percent": 1.6, "vCPU_hours": 0.034, "longest_run": "Our DFT code, r²SCAN+D3 single point with band energies (3 atoms, 7×7×7 k-mesh, bands at 2 k-points): 8 s on 4 vCPUs (Intel Xeon)"}, {"method": "r²SCAN+D4", "program": "our DFT code", "values": {"volume": 23.58, "a": 6.565}, "minus_measured": {"volume": 0.53, "a": 0.049}, "volume_above_measured_percent": 2.3, "vCPU_hours": 0.038, "longest_run": "Our DFT code, r²SCAN+D4 single point with band energies (3 atoms, 7×7×7 k-mesh, bands at 72 k-points): 11 s on 4 vCPUs (Intel Xeon)"}, {"method": "r²SCAN+rVV10", "program": "our DFT code", "values": {"volume": 23.52, "a": 6.559}, "minus_measured": {"volume": 0.47, "a": 0.043}, "volume_above_measured_percent": 2.0, "vCPU_hours": 0.041, "longest_run": "Our DFT code, r²SCAN+rVV10 relaxation (3 atoms, 7×7×7 k-mesh, 4 steps): 8 s on 4 vCPUs (Intel Xeon)"}, {"method": "SCAN", "program": "VASP 6.6.1", "values": {"volume": 23.3, "a": 6.539}, "minus_measured": {"volume": 0.25, "a": 0.023}, "volume_above_measured_percent": 1.1}], "hybrid functionals": [{"method": "B3LYP", "program": "our DFT code", "values": {"volume": 24.67, "a": 6.665}, "minus_measured": {"volume": 1.62, "a": 0.149}, "volume_above_measured_percent": 7.0, "vCPU_hours": 0.54, "longest_run": "Our DFT code, B3LYP single point (3 atoms, 5×5×5 k-mesh, spin-polarised): 38 s on 16 vCPUs (AMD EPYC)"}, {"method": "HSE06", "program": "our DFT code", "values": {"volume": 23.56, "a": 6.563}, "minus_measured": {"volume": 0.51, "a": 0.047}, "volume_above_measured_percent": 2.2, "vCPU_hours": 0.28, "longest_run": "Our DFT code, HSE06 relaxation (3 atoms, 5×5×5 k-mesh, 4 steps): 17 s on 16 vCPUs (Intel Xeon)"}, {"method": "HSE06", "program": "VASP 6.6.1", "values": {"volume": 23.5, "a": 6.558}, "minus_measured": {"volume": 0.45, "a": 0.042}, "volume_above_measured_percent": 1.9}, {"method": "HSE06+D3", "program": "our DFT code", "values": {"volume": 22.47, "a": 6.46}, "minus_measured": {"volume": -0.58, "a": -0.056}, "volume_above_measured_percent": -2.6, "vCPU_hours": 0.29, "longest_run": "Our DFT code, HSE06+D3 single point (3 atoms, 5×5×5 k-mesh, spin-polarised): 19 s on 16 vCPUs (Intel Xeon)"}, {"method": "HSEsol", "program": "our DFT code", "values": {"volume": 22.98, "a": 6.509}, "minus_measured": {"volume": -0.07, "a": -0.007}, "volume_above_measured_percent": -0.3, "vCPU_hours": 0.45, "longest_run": "Our DFT code, HSEsol relaxation (3 atoms, 5×5×5 k-mesh, 5 steps): 44 s on 16 vCPUs (AMD EPYC)"}, {"method": "PBE0", "program": "our DFT code", "values": {"volume": 23.56, "a": 6.563}, "minus_measured": {"volume": 0.51, "a": 0.047}, "volume_above_measured_percent": 2.2, "vCPU_hours": 0.33, "longest_run": "Our DFT code, PBE0 single point (3 atoms, 5×5×5 k-mesh, spin-polarised): 24 s on 16 vCPUs (AMD EPYC)"}, {"method": "r²SCAN0", "program": "our DFT code", "values": {"volume": 23.41, "a": 6.549}, "minus_measured": {"volume": 0.36, "a": 0.033}, "volume_above_measured_percent": 1.5, "vCPU_hours": 0.28, "longest_run": "Our DFT code, r²SCAN0 single point (3 atoms, 5×5×5 k-mesh, spin-polarised): 20 s on 16 vCPUs (AMD EPYC)"}, {"method": "r²SCANh", "program": "our DFT code", "values": {"volume": 23.62, "a": 6.569}, "minus_measured": {"volume": 0.57, "a": 0.053}, "volume_above_measured_percent": 2.4, "vCPU_hours": 0.37, "longest_run": "Our DFT code, r²SCANh single point (3 atoms, 5×5×5 k-mesh, spin-polarised): 33 s on 16 vCPUs (AMD EPYC)"}]}, "without_a_value": [{"methods": ["AM05 in VASP"], "why": "Our set-up doesn't run it."}, {"methods": ["optB88-vdW in VASP"], "why": "Our set-up doesn't run it."}, {"methods": ["r²SCAN-L in VASP"], "why": "Our set-up doesn't run it."}, {"methods": ["OFR2 in VASP"], "why": "Our set-up doesn't run it."}]}